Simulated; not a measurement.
{"formula": "W", "space_group": "Im-3m", "property": "cell", "units": {"volume": "Å³ per atom", "a": "Å"}, "notes": ["The measured volume is a single paper's, mostly at room temperature, and other papers' can differ from it by 1 or 2%.", "A calculated cell leaves out zero-point and thermal expansion, unless its method names them.", "The starting structure is a measured one from the Crystallography Open Database, with 1 atom in the primitive cell.", "A method without structure_from relaxed the crystal itself. Its time sums all of its runs on this crystal, with any search of magnetic orders. A method with structure_from starts from that ground state, whose runs its time leaves out, and so does one with relaxed_again_from, which then relaxes the crystal by its own method. Runs on elements and free atoms, which many crystals share, are mostly left out too. Machines differ, so like runs' times can differ severalfold. K-points are counted before symmetry."], "measured": [{"quantity": "volume", "value": 15.85, "conditions": "at 298 K", "source": "Dubrovinsky and Saxena, Physics and Chemistry of Minerals, 1997; COD 9006486"}, {"quantity": "a", "value": 3.165, "conditions": "at 298 K", "source": "Dubrovinsky and Saxena, Physics and Chemistry of Minerals, 1997; COD 9006486"}], "calculated": {"the local density approximation": [{"method": "LDA", "program": "our DFT code", "values": {"volume": 15.41, "a": 3.135}, "minus_measured": {"volume": -0.44, "a": -0.03}, "volume_above_measured_percent": -2.8, "vCPU_hours": 0.011, "longest_run": "Our DFT code, LDA relaxation (1 atom, 24×24×24 k-mesh, 4 steps): 3 s on 4 vCPUs (AMD EPYC)"}], "GGAs": [{"method": "AM05", "program": "VASP 6.6.1", "values": {"volume": 15.59, "a": 3.147}, "minus_measured": {"volume": -0.26, "a": -0.018}, "volume_above_measured_percent": -1.7}, {"method": "BLYP", "program": "our DFT code", "values": {"volume": 16.69, "a": 3.22}, "minus_measured": {"volume": 0.84, "a": 0.055}, "volume_above_measured_percent": 5.3, "vCPU_hours": 0.016, "longest_run": "Our DFT code, BLYP relaxation (1 atom, 24×24×24 k-mesh, 4 steps): 4 s on 4 vCPUs (AMD EPYC)"}, {"method": "PBE", "program": "our DFT code", "values": {"volume": 16.13, "a": 3.184}, "minus_measured": {"volume": 0.28, "a": 0.019}, "volume_above_measured_percent": 1.8, "vCPU_hours": 0.014, "longest_run": "Our DFT code, PBE relaxation (1 atom, 24×24×24 k-mesh, 4 steps): 6 s on 4 vCPUs (Intel Xeon)"}, {"method": "PBEsol", "program": "our DFT code", "values": {"volume": 15.69, "a": 3.154}, "minus_measured": {"volume": -0.16, "a": -0.011}, "volume_above_measured_percent": -1.0, "vCPU_hours": 0.014, "longest_run": "Our DFT code, PBEsol relaxation (1 atom, 24×24×24 k-mesh, 4 steps): 4 s on 4 vCPUs (AMD EPYC)"}, {"method": "revPBE", "program": "our DFT code", "values": {"volume": 16.28, "a": 3.193}, "minus_measured": {"volume": 0.43, "a": 0.028}, "volume_above_measured_percent": 2.7, "vCPU_hours": 0.016, "longest_run": "Our DFT code, revPBE relaxation (1 atom, 18×18×18 k-mesh, 5 steps): 7 s on 4 vCPUs (Intel Xeon)"}, {"method": "RPBE", "program": "our DFT code", "values": {"volume": 16.33, "a": 3.197}, "minus_measured": {"volume": 0.48, "a": 0.032}, "volume_above_measured_percent": 3.0, "vCPU_hours": 0.018, "longest_run": "Our DFT code, RPBE relaxation (1 atom, 18×18×18 k-mesh, 6 steps): 8 s on 4 vCPUs (Intel Xeon)"}, {"method": "PBEsol, at 300 K with vibrations, on the crystal relaxed again in that", "program": "Our DFT code; the learned potential PET-OMAD; the learned potential PET-MAD; the learned potential PET-OMat", "relaxed_again_from": "r²SCAN", "calculation": "quasi-harmonic phonons", "notes": ["Learned potentials only chose its wavevectors and screened its stability."], "values": {"volume": 15.76}, "details": {"volume": "and 15.69 without them"}, "minus_measured": {"volume": -0.09}, "vCPU_hours": 0.28, "longest_run": "Our DFT code, PBEsol single point (6 atoms, 336 k-points): 16 s on 4 vCPUs (Intel Xeon)"}], "GGAs with dispersion forces": [{"method": "BEEF-vdW", "program": "VASP 6.6.1", "values": {"volume": 16.15, "a": 3.185}, "minus_measured": {"volume": 0.3, "a": 0.02}, "volume_above_measured_percent": 1.9}, {"method": "optB86b-vdW", "program": "VASP 6.6.1", "values": {"volume": 15.87, "a": 3.166}, "minus_measured": {"volume": 0.02, "a": 0.001}, "volume_above_measured_percent": 0.1}, {"method": "optB88-vdW", "program": "VASP 6.6.1", "values": {"volume": 16.09, "a": 3.181}, "minus_measured": {"volume": 0.24, "a": 0.016}, "volume_above_measured_percent": 1.5}, {"method": "PBE+D3", "program": "our DFT code", "values": {"volume": 15.77, "a": 3.159}, "minus_measured": {"volume": -0.08, "a": -0.006}, "volume_above_measured_percent": -0.5, "vCPU_hours": 0.016, "longest_run": "Our DFT code, PBE+D3 relaxation (1 atom, 24×24×24 k-mesh, 4 steps): 6 s on 4 vCPUs (Intel Xeon)"}, {"method": "rev-vdW-DF2", "program": "VASP 6.6.1", "values": {"volume": 15.89, "a": 3.168}, "minus_measured": {"volume": 0.04, "a": 0.003}, "volume_above_measured_percent": 0.3}, {"method": "revPBE+D3", "program": "our DFT code", "values": {"volume": 15.62, "a": 3.149}, "minus_measured": {"volume": -0.23, "a": -0.016}, "volume_above_measured_percent": -1.5, "vCPU_hours": 0.017, "longest_run": "Our DFT code, revPBE+D3 relaxation (1 atom, 24×24×24 k-mesh, 4 steps): 6 s on 4 vCPUs (Intel Xeon)"}, {"method": "rVV10", "program": "VASP 6.6.1", "values": {"volume": 16.46, "a": 3.205}, "minus_measured": {"volume": 0.61, "a": 0.04}, "volume_above_measured_percent": 3.8}, {"method": "vdW-DF-cx", "program": "VASP 6.6.1", "values": {"volume": 15.72, "a": 3.156}, "minus_measured": {"volume": -0.13, "a": -0.009}, "volume_above_measured_percent": -0.8}, {"method": "vdW-DF2", "program": "VASP 6.6.1", "values": {"volume": 17.03, "a": 3.241}, "minus_measured": {"volume": 1.18, "a": 0.076}, "volume_above_measured_percent": 7.4}, {"method": "vdW-DF3-opt2", "program": "VASP 6.6.1", "values": {"volume": 15.86, "a": 3.166}, "minus_measured": {"volume": 0.01, "a": 0.001}, "volume_above_measured_percent": 0.1}], "meta-GGAs": [{"method": "LAK", "program": "VASP 6.6.1", "values": {"volume": 16.38, "a": 3.2}, "minus_measured": {"volume": 0.53, "a": 0.035}, "volume_above_measured_percent": 3.3}, {"method": "MS2", "program": "VASP 6.6.1", "values": {"volume": 15.6, "a": 3.148}, "minus_measured": {"volume": -0.25, "a": -0.017}, "volume_above_measured_percent": -1.6}, {"method": "OFR2", "program": "VASP 6.6.1", "values": {"volume": 15.7, "a": 3.155}, "minus_measured": {"volume": -0.15, "a": -0.01}, "volume_above_measured_percent": -1.0}, {"method": "revTPSS", "program": "VASP 6.6.1", "values": {"volume": 15.65, "a": 3.151}, "minus_measured": {"volume": -0.2, "a": -0.014}, "volume_above_measured_percent": -1.3}, {"method": "r²SCAN", "program": "our DFT code", "values": {"volume": 15.91, "a": 3.169}, "minus_measured": {"volume": 0.06, "a": 0.004}, "volume_above_measured_percent": 0.4, "vCPU_hours": 0.038, "longest_run": "Our DFT code, r²SCAN relaxation (1 atom, 24×24×24 k-mesh, 4 steps): 20 s on 4 vCPUs (Intel Xeon)"}, {"method": "r²SCAN", "program": "VASP 6.6.1", "values": {"volume": 15.88, "a": 3.167}, "minus_measured": {"volume": 0.03, "a": 0.002}, "volume_above_measured_percent": 0.2}, {"method": "r²SCAN+D3", "program": "our DFT code", "values": {"volume": 15.75, "a": 3.158}, "minus_measured": {"volume": -0.1, "a": -0.007}, "volume_above_measured_percent": -0.7, "vCPU_hours": 0.02, "longest_run": "Our DFT code, r²SCAN+D3 relaxation (1 atom, 24×24×24 k-mesh, 4 steps): 5 s on 4 vCPUs (AMD EPYC)"}, {"method": "r²SCAN+D4", "program": "our DFT code", "values": {"volume": 15.82, "a": 3.163}, "minus_measured": {"volume": -0.03, "a": -0.002}, "volume_above_measured_percent": -0.2, "vCPU_hours": 0.018, "longest_run": "Our DFT code, r²SCAN+D4 relaxation (1 atom, 24×24×24 k-mesh, 4 steps): 5 s on 4 vCPUs (AMD EPYC)"}, {"method": "r²SCAN+rVV10", "program": "our DFT code", "values": {"volume": 15.79, "a": 3.161}, "minus_measured": {"volume": -0.06, "a": -0.004}, "volume_above_measured_percent": -0.4, "vCPU_hours": 0.027, "longest_run": "Our DFT code, r²SCAN+rVV10 relaxation (1 atom, 18×18×18 k-mesh, 5 steps): 10 s on 4 vCPUs (Intel Xeon)"}, {"method": "SCAN", "program": "VASP 6.6.1", "values": {"volume": 15.62, "a": 3.149}, "minus_measured": {"volume": -0.23, "a": -0.016}, "volume_above_measured_percent": -1.5}, {"method": "r²SCAN, at 300 K with vibrations", "program": "Our DFT code; the learned potential PET-OMAD; the learned potential PET-MAD; the learned potential PET-OMat", "structure_from": "r²SCAN", "calculation": "quasi-harmonic phonons", "notes": ["Learned potentials only chose its wavevectors and screened its stability."], "values": {"volume": 15.98}, "details": {"volume": "and 15.91 without them"}, "minus_measured": {"volume": 0.13}, "vCPU_hours": 0.51, "longest_run": "Our DFT code, r²SCAN single point (6 atoms, 288 k-points): 32 s on 4 vCPUs (Intel Xeon)"}], "hybrid functionals": [{"method": "B3LYP", "program": "our DFT code", "values": {"volume": 16.33, "a": 3.196}, "minus_measured": {"volume": 0.48, "a": 0.031}, "volume_above_measured_percent": 3.0, "vCPU_hours": 1.1, "longest_run": "Our DFT code, B3LYP relaxation (1 atom, 14×14×14 k-mesh, 5 steps): 2.4 min on 16 vCPUs (AMD EPYC)"}, {"method": "HSE06", "program": "our DFT code", "values": {"volume": 15.83, "a": 3.163}, "minus_measured": {"volume": -0.02, "a": -0.002}, "volume_above_measured_percent": -0.2, "vCPU_hours": 0.78, "longest_run": "Our DFT code, HSE06 relaxation (1 atom, 14×14×14 k-mesh, 4 steps): 90 s on 16 vCPUs (AMD EPYC)"}, {"method": "HSE06+D3", "program": "our DFT code", "values": {"volume": 15.33, "a": 3.13}, "minus_measured": {"volume": -0.52, "a": -0.035}, "volume_above_measured_percent": -3.3, "vCPU_hours": 0.71, "longest_run": "Our DFT code, HSE06+D3 relaxation (1 atom, 14×14×14 k-mesh, 5 steps): 84 s on 16 vCPUs (AMD EPYC)"}, {"method": "HSEsol", "program": "our DFT code", "values": {"volume": 15.57, "a": 3.146}, "minus_measured": {"volume": -0.28, "a": -0.019}, "volume_above_measured_percent": -1.8, "vCPU_hours": 0.66, "longest_run": "Our DFT code, HSEsol relaxation (1 atom, 14×14×14 k-mesh, 5 steps): 65 s on 16 vCPUs (AMD EPYC)"}, {"method": "PBE0", "program": "our DFT code", "values": {"volume": 15.85, "a": 3.165}, "minus_measured": {"volume": 0.0, "a": 0.0}, "volume_above_measured_percent": 0.0, "vCPU_hours": 0.69, "longest_run": "Our DFT code, PBE0 relaxation (1 atom, 14×14×14 k-mesh, 4 steps): 52 s on 16 vCPUs (AMD EPYC)"}, {"method": "r²SCAN0", "program": "our DFT code", "values": {"volume": 15.74, "a": 3.157}, "minus_measured": {"volume": -0.11, "a": -0.008}, "volume_above_measured_percent": -0.7, "vCPU_hours": 1.1, "longest_run": "Our DFT code, r²SCAN0 relaxation (1 atom, 14×14×14 k-mesh, 5 steps): 2.0 min on 16 vCPUs (AMD EPYC)"}, {"method": "r²SCANh", "program": "our DFT code", "values": {"volume": 15.85, "a": 3.165}, "minus_measured": {"volume": 0.0, "a": 0.0}, "volume_above_measured_percent": 0.0, "vCPU_hours": 0.82, "longest_run": "Our DFT code, r²SCANh relaxation (1 atom, 14×14×14 k-mesh, 4 steps): 97 s on 16 vCPUs (Intel Xeon)"}]}, "without_a_value": [{"methods": ["PBE+U in our DFT code"], "why": "Our set-up doesn't run it: PBE+U's Hubbard U and elements' energies were fitted to oxides, and don't hold in an alloy."}, {"methods": ["AFQMC on the volume, on r²SCAN in our DFT code"], "why": "Our set-up doesn't run it: As it's set up here, AFQMC walks closed shells at one k-point, so it takes only an insulator without moments, and this crystal isn't one."}]}